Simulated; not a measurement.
{"formula": "Cd3P2", "space_group": "P4_2/nmc", "property": "formation and cohesive energy", "units": {"formation energy": "eV per atom"}, "notes": ["A measured enthalpy of formation is usually for about 298 K, and from the elements in their standard states. It includes zero-point motion and the heat that the compound and its elements take up from 0 K, which a calculated formation energy leaves out.", "The starting structure is a calculated one from the Materials Project, with 40 atoms in the primitive cell.", "This is the tetragonal Cd₃P₂, of the Zn₃P₂ type. It has also been described as cubic.", "A method without structure_from relaxed the crystal itself. Its time sums all of its runs on this crystal, with any search of magnetic orders. A method with structure_from starts from that ground state, whose runs its time leaves out, and so does one with relaxed_again_from, which then relaxes the crystal by its own method. Runs on elements and free atoms, which many crystals share, are mostly left out too. Machines differ, so like runs' times can differ severalfold. K-points are counted before symmetry."], "measured": [{"quantity": "enthalpy of formation", "value": -0.24, "conditions": "at 298 K, taken here to be of the form with space group P4_2/nmc", "source": "quoted by Stevanović et al., Physical Review B, 2012", "remark": "Measured enthalpies take phosphorus as white or red, and white lies well above the black form that is calculated."}], "calculated": {"the local density approximation": [{"method": "LDA", "program": "our DFT code", "notes": ["Its PAW files were made for PBE, and in tests two programs' LDA formation energies typically differed by 0.01 eV per atom, and by 0.02 in oxides."], "values": {"formation energy": -0.022}, "minus_measured": {"formation energy": 0.218}, "vCPU_hours": 0.62, "longest_run": "Our DFT code, LDA single point (40 atoms, 18 k-points, spin-polarised): 64 s on 4 vCPUs (AMD EPYC)"}], "GGAs": [{"method": "AM05", "program": "VASP 6.6.1", "values": {"formation energy": -0.046}, "minus_measured": {"formation energy": 0.194}}, {"method": "BLYP", "program": "our DFT code", "values": {"formation energy": -0.118}, "minus_measured": {"formation energy": 0.122}, "vCPU_hours": 0.93, "longest_run": "Our DFT code, BLYP single point (40 atoms, 18 k-points, spin-polarised): 36 s on 4 vCPUs (AMD EPYC)"}, {"method": "PBE", "program": "VASP 6.6.1", "values": {"formation energy": -0.08}, "minus_measured": {"formation energy": 0.16}}, {"method": "PBE", "program": "our DFT code", "values": {"formation energy": -0.082}, "minus_measured": {"formation energy": 0.158}, "vCPU_hours": 0.71, "longest_run": "Our DFT code, PBE single point (40 atoms, 18 k-points, spin-polarised): 83 s on 4 vCPUs (AMD EPYC)"}, {"method": "PBEsol", "program": "our DFT code", "values": {"formation energy": -0.04}, "minus_measured": {"formation energy": 0.2}, "vCPU_hours": 0.67, "longest_run": "Our DFT code, PBEsol single point (40 atoms, 18 k-points, spin-polarised): 34 s on 4 vCPUs (AMD EPYC)"}, {"method": "PBEsol", "program": "VASP 6.6.1", "values": {"formation energy": -0.038}, "minus_measured": {"formation energy": 0.202}}, {"method": "revPBE", "program": "our DFT code", "values": {"formation energy": -0.091}, "minus_measured": {"formation energy": 0.149}, "vCPU_hours": 0.63, "longest_run": "Our DFT code, revPBE single point with band energies (40 atoms, 64 k-points, bands at 45 k-points): 41 s on 16 vCPUs (AMD EPYC)"}, {"method": "RPBE", "program": "our DFT code", "values": {"formation energy": -0.096}, "minus_measured": {"formation energy": 0.144}, "vCPU_hours": 0.82, "longest_run": "Our DFT code, RPBE single point (40 atoms, 18 k-points, spin-polarised): 98 s on 4 vCPUs (Intel Xeon)"}], "GGAs with dispersion forces": [{"method": "BEEF-vdW", "program": "VASP 6.6.1", "values": {"formation energy": -0.064}, "minus_measured": {"formation energy": 0.176}}, {"method": "optB86b-vdW", "program": "VASP 6.6.1", "values": {"formation energy": -0.036}, "minus_measured": {"formation energy": 0.204}}, {"method": "optB88-vdW", "program": "VASP 6.6.1", "values": {"formation energy": -0.061}, "minus_measured": {"formation energy": 0.179}}, {"method": "PBE+D3", "program": "our DFT code", "values": {"formation energy": -0.024}, "minus_measured": {"formation energy": 0.216}, "vCPU_hours": 0.55, "longest_run": "Our DFT code, PBE+D3 single point with band energies (40 atoms, 64 k-points, bands at 45 k-points): 34 s on 16 vCPUs (AMD EPYC)"}, {"method": "rev-vdW-DF2", "program": "VASP 6.6.1", "values": {"formation energy": -0.039}, "minus_measured": {"formation energy": 0.201}}, {"method": "revPBE+D3", "program": "our DFT code", "values": {"formation energy": 0.027}, "minus_measured": {"formation energy": 0.267}, "vCPU_hours": 0.55, "longest_run": "Our DFT code, revPBE+D3 single point with band energies (40 atoms, 36 k-points, bands at 3 k-points): 74 s on 4 vCPUs (AMD EPYC)"}, {"method": "rVV10", "program": "VASP 6.6.1", "values": {"formation energy": -0.048}, "minus_measured": {"formation energy": 0.192}}, {"method": "vdW-DF-cx", "program": "VASP 6.6.1", "values": {"formation energy": -0.016}, "minus_measured": {"formation energy": 0.224}}, {"method": "vdW-DF2", "program": "VASP 6.6.1", "values": {"formation energy": -0.059}, "minus_measured": {"formation energy": 0.181}}, {"method": "vdW-DF3-opt2", "program": "VASP 6.6.1", "values": {"formation energy": -0.033}, "minus_measured": {"formation energy": 0.207}}], "meta-GGAs": [{"method": "LAK", "program": "VASP 6.6.1", "values": {"formation energy": -0.224}, "minus_measured": {"formation energy": 0.016}}, {"method": "MS2", "program": "VASP 6.6.1", "values": {"formation energy": 0.008}, "minus_measured": {"formation energy": 0.248}}, {"method": "OFR2", "program": "VASP 6.6.1", "notes": ["In our tests this functional took one or more elements, which it isn't run on, to energies that seem too low by over 0.1 eV per atom. A compound could do the same."], "values": {"formation energy": -0.105}, "minus_measured": {"formation energy": 0.135}}, {"method": "revTPSS", "program": "VASP 6.6.1", "notes": ["In our tests this functional took one or more elements, which it isn't run on, to energies that seem too low by over 0.1 eV per atom. A compound could do the same."], "values": {"formation energy": 0.014}, "minus_measured": {"formation energy": 0.254}}, {"method": "r²SCAN", "program": "our DFT code", "values": {"formation energy": -0.15}, "minus_measured": {"formation energy": 0.09}, "vCPU_hours": 0.98, "longest_run": "Our DFT code, r²SCAN single point (40 atoms, 64 k-points): 52 s on 16 vCPUs (Intel Xeon)"}, {"method": "r²SCAN", "program": "VASP 6.6.1", "values": {"formation energy": -0.151}, "minus_measured": {"formation energy": 0.089}}, {"method": "r²SCAN+D3", "program": "our DFT code", "values": {"formation energy": -0.131}, "minus_measured": {"formation energy": 0.109}, "vCPU_hours": 0.6, "longest_run": "Our DFT code, r²SCAN+D3 single point with band energies (40 atoms, 36 k-points, bands at 33 k-points): 32 s on 16 vCPUs (AMD EPYC)"}, {"method": "r²SCAN+D4", "program": "our DFT code", "values": {"formation energy": -0.14}, "minus_measured": {"formation energy": 0.1}, "vCPU_hours": 0.67, "longest_run": "Our DFT code, r²SCAN+D4 single point with band energies (40 atoms, 36 k-points, bands at 3 k-points): 38 s on 16 vCPUs (AMD EPYC)"}, {"method": "r²SCAN+rVV10", "program": "our DFT code", "values": {"formation energy": -0.123}, "minus_measured": {"formation energy": 0.117}, "vCPU_hours": 0.85, "longest_run": "Our DFT code, r²SCAN+rVV10 relaxation (40 atoms, 36 k-points, 4 steps): 41 s on 16 vCPUs (Intel Xeon)"}, {"method": "r²SCAN-L", "program": "VASP 6.6.1", "notes": ["In our tests this functional took one or more elements, which it isn't run on, to energies that seem too low by over 0.1 eV per atom. A compound could do the same."], "values": {"formation energy": -0.135}, "minus_measured": {"formation energy": 0.105}}, {"method": "SCAN", "program": "VASP 6.6.1", "values": {"formation energy": -0.114}, "minus_measured": {"formation energy": 0.126}}], "hybrid functionals": [{"method": "B3LYP", "program": "our DFT code", "values": {"formation energy": -0.171}, "minus_measured": {"formation energy": 0.069}, "vCPU_hours": 3.1, "longest_run": "Our DFT code, B3LYP relaxation (40 atoms, 8 k-points, 6 steps): 2.6 min on 32 vCPUs (Intel Xeon)"}, {"method": "HSE06", "program": "our DFT code", "values": {"formation energy": -0.128}, "minus_measured": {"formation energy": 0.112}, "vCPU_hours": 2.0, "longest_run": "Our DFT code, HSE06 relaxation (40 atoms, 8 k-points, 4 steps): 83 s on 32 vCPUs (AMD EPYC)"}, {"method": "HSE06", "program": "VASP 6.6.1", "values": {"formation energy": -0.134}, "minus_measured": {"formation energy": 0.106}}, {"method": "HSE06+D3", "program": "our DFT code", "values": {"formation energy": -0.062}, "minus_measured": {"formation energy": 0.178}, "vCPU_hours": 2.0, "longest_run": "Our DFT code, HSE06+D3 relaxation (40 atoms, 8 k-points, 5 steps): 79 s on 32 vCPUs (AMD EPYC)"}, {"method": "HSEsol", "program": "our DFT code", "values": {"formation energy": -0.096}, "minus_measured": {"formation energy": 0.144}, "vCPU_hours": 7.2, "longest_run": "Our DFT code, HSEsol relaxation (40 atoms, 8 k-points, 6 steps): 10 min on 32 vCPUs (AMD EPYC)"}, {"method": "PBE0", "program": "our DFT code", "values": {"formation energy": -0.136}, "minus_measured": {"formation energy": 0.104}, "vCPU_hours": 2.1, "longest_run": "Our DFT code, PBE0 relaxation (40 atoms, 8 k-points, 3 steps): 1.7 min on 32 vCPUs (Intel Xeon)"}, {"method": "r²SCAN0", "program": "our DFT code", "values": {"formation energy": -0.191}, "minus_measured": {"formation energy": 0.049}, "vCPU_hours": 2.1, "longest_run": "Our DFT code, r²SCAN0 relaxation (40 atoms, 8 k-points, 4 steps): 1.9 min on 32 vCPUs (Intel Xeon)"}, {"method": "r²SCANh", "program": "our DFT code", "values": {"formation energy": -0.168}, "minus_measured": {"formation energy": 0.072}, "vCPU_hours": 1.8, "longest_run": "Our DFT code, r²SCANh relaxation (40 atoms, 8 k-points, 4 steps): 79 s on 32 vCPUs (AMD EPYC)"}]}, "without_a_value": [{"methods": ["r²SCAN in ABINIT"], "why": "It gave no result. Our own script stopped ABINIT's run of band energies, because its log had been silent for 30 minutes. But ABINIT logs only the first k-point of such a run, so it was probably still working. That is listed as an error, though the stop was ours."}], "notes_on_the_results": {"notes_on_several_methods": [{"methods": ["LDA", "AM05", "BLYP", "PBE", "PBEsol", "revPBE", "RPBE", "BEEF-vdW", "optB86b-vdW", "optB88-vdW", "PBE+D3", "rev-vdW-DF2", "revPBE+D3", "rVV10", "vdW-DF-cx", "vdW-DF2", "vdW-DF3-opt2", "LAK", "MS2", "OFR2", "revTPSS", "r²SCAN", "r²SCAN+D3", "r²SCAN+D4", "r²SCAN+rVV10", "r²SCAN-L", "B3LYP", "HSE06", "HSE06+D3", "HSEsol", "PBE0", "r²SCAN0", "r²SCANh"], "note": "Its formation energy is from hcp Cd (space group P6_3/mmc) and black P (space group Cmce; measured enthalpies usually start from red P or else from white P, which lies higher)."}]}}